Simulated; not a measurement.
{"formula": "TlAsSe2", "space_group": "P2_1/c", "property": "cell", "units": {"volume": "Å³ per atom", "a": "Å", "b": "Å", "c": "Å", "β": "degrees"}, "notes": ["The measured volume is a single paper's, mostly at room temperature, and other papers' can differ from it by 1 or 2%.", "A calculated cell leaves out zero-point and thermal expansion, unless its method names them.", "The starting structure is a measured one from the Crystallography Open Database, with 64 atoms in the primitive cell.", "The measured cell has been carried to the calculated one's setting, which needn't be its paper's.", "A method without structure_from relaxed the crystal itself. Its time sums all of its runs on this crystal, with any search of magnetic orders. A method with structure_from starts from that ground state, whose runs its time leaves out, and so does one with relaxed_again_from, which then relaxes the crystal by its own method. Runs on elements and free atoms, which many crystals share, are mostly left out too. Machines differ, so like runs' times can differ severalfold. K-points are counted before symmetry."], "caution": "Some of these results are doubtful; see the notes after them.", "measured": [{"quantity": "volume", "value": 27.29, "conditions": "at an unlisted temperature", "source": "Wacker and Kutoglu, Zeitschrift für Kristallographie - New Crystal Structures, 2003; COD 8100311"}, {"quantity": "a", "value": 6.243, "conditions": "at an unlisted temperature", "source": "Wacker and Kutoglu, Zeitschrift für Kristallographie - New Crystal Structures, 2003; COD 8100311"}, {"quantity": "b", "value": 23.633, "conditions": "at an unlisted temperature", "source": "Wacker and Kutoglu, Zeitschrift für Kristallographie - New Crystal Structures, 2003; COD 8100311"}, {"quantity": "c", "value": 12.356, "conditions": "at an unlisted temperature", "source": "Wacker and Kutoglu, Zeitschrift für Kristallographie - New Crystal Structures, 2003; COD 8100311"}, {"quantity": "β", "value": 106.66, "conditions": "at an unlisted temperature", "source": "Wacker and Kutoglu, Zeitschrift für Kristallographie - New Crystal Structures, 2003; COD 8100311"}], "calculated": {"the local density approximation": [{"method": "LDA", "program": "our DFT code", "values": {"volume": 25.01, "a": 6.024, "b": 23.025, "c": 12.3, "β": 110.22}, "minus_measured": {"volume": -2.28, "a": -0.219, "b": -0.608, "c": -0.056, "β": 3.56}, "volume_above_measured_percent": -8.3, "vCPU_hours": 4.2, "longest_run": "Our DFT code, LDA single point (64 atoms, 8 k-points, spin-polarised): 2.5 min on 16 vCPUs (Intel Xeon)"}], "GGAs": [{"method": "AM05", "program": "VASP 6.6.1", "values": {"volume": 27.71, "a": 6.295, "b": 23.885, "c": 12.54, "β": 109.83}, "minus_measured": {"volume": 0.42, "a": 0.052, "b": 0.252, "c": 0.184, "β": 3.17}, "volume_above_measured_percent": 1.6}, {"method": "BLYP", "program": "our DFT code", "caution": "Some of these results are doubtful; see the notes after them.", "values": {"volume": 40.13}, "minus_measured": {"volume": 12.84}, "volume_above_measured_percent": 47.1, "vCPU_hours": 4.7, "longest_run": "Our DFT code, BLYP relaxation (64 atoms, 8 k-points, 20 steps): 6.5 min on 16 vCPUs (Intel Xeon)"}, {"method": "PBE", "program": "VASP 6.6.1", "values": {"volume": 30.37, "a": 6.452, "b": 24.85, "c": 12.944, "β": 110.51}, "minus_measured": {"volume": 3.08, "a": 0.209, "b": 1.217, "c": 0.588, "β": 3.85}, "volume_above_measured_percent": 11.3}, {"method": "PBE", "program": "our DFT code", "values": {"volume": 30.39, "a": 6.445, "b": 24.877, "c": 12.952, "β": 110.5}, "minus_measured": {"volume": 3.1, "a": 0.202, "b": 1.244, "c": 0.596, "β": 3.84}, "volume_above_measured_percent": 11.4, "vCPU_hours": 6.1, "longest_run": "Our DFT code, PBE relaxation (64 atoms, 24 k-points, 8 steps): 5.3 min on 16 vCPUs (Intel Xeon)"}, {"method": "PBEsol", "program": "our DFT code", "values": {"volume": 26.31, "a": 6.166, "b": 23.408, "c": 12.359, "β": 109.31}, "minus_measured": {"volume": -0.98, "a": -0.077, "b": -0.225, "c": 0.003, "β": 2.65}, "volume_above_measured_percent": -3.6, "vCPU_hours": 4.4, "longest_run": "Our DFT code, PBEsol relaxation (64 atoms, 8 k-points, 14 steps): 3.1 min on 16 vCPUs (AMD EPYC)"}, {"method": "PBEsol", "program": "VASP 6.6.1", "values": {"volume": 26.34, "a": 6.162, "b": 23.445, "c": 12.391, "β": 109.67}, "minus_measured": {"volume": -0.95, "a": -0.081, "b": -0.188, "c": 0.035, "β": 3.01}, "volume_above_measured_percent": -3.5}, {"method": "revPBE", "program": "our DFT code", "caution": "Some of these results are doubtful; see the notes after them.", "values": {"volume": 42.63}, "minus_measured": {"volume": 15.34}, "volume_above_measured_percent": 56.2, "vCPU_hours": 8.3, "longest_run": "Our DFT code, revPBE relaxation (64 atoms, 6 k-points, 8 steps): 5.8 min on 16 vCPUs (Intel Xeon)"}, {"method": "RPBE", "program": "our DFT code", "caution": "Some of these results are doubtful; see the notes after them.", "values": {"volume": 41.43}, "minus_measured": {"volume": 14.14}, "volume_above_measured_percent": 51.8, "vCPU_hours": 6.0, "longest_run": "Our DFT code, RPBE relaxation (64 atoms, 8 k-points, 21 steps): 5.9 min on 16 vCPUs (AMD EPYC)"}], "GGAs with dispersion forces": [{"method": "BEEF-vdW", "program": "VASP 6.6.1", "caution": "Some of these results are doubtful; see the notes after them.", "values": {"volume": 32.17, "a": 6.565, "b": 25.274, "c": 13.182, "β": 109.74}, "minus_measured": {"volume": 4.88, "a": 0.322, "b": 1.641, "c": 0.826, "β": 3.08}, "volume_above_measured_percent": 17.9}, {"method": "optB86b-vdW", "program": "VASP 6.6.1", "values": {"volume": 27.42, "a": 6.265, "b": 23.706, "c": 12.419, "β": 107.91}, "minus_measured": {"volume": 0.13, "a": 0.022, "b": 0.073, "c": 0.063, "β": 1.25}, "volume_above_measured_percent": 0.5}, {"method": "optB88-vdW", "program": "VASP 6.6.1", "values": {"volume": 28.47, "a": 6.326, "b": 24.059, "c": 12.662, "β": 108.97}, "minus_measured": {"volume": 1.18, "a": 0.083, "b": 0.426, "c": 0.306, "β": 2.31}, "volume_above_measured_percent": 4.3}, {"method": "PBE+D3", "program": "our DFT code", "values": {"volume": 26.82, "a": 6.213, "b": 23.563, "c": 12.356, "β": 108.39}, "minus_measured": {"volume": -0.47, "a": -0.03, "b": -0.07, "c": 0.0, "β": 1.73}, "volume_above_measured_percent": -1.7, "vCPU_hours": 5.7, "longest_run": "Our DFT code, PBE+D3 single point with band energies (64 atoms, 18 k-points, bands at 45 k-points): 4.3 min on 16 vCPUs (Intel Xeon)"}, {"method": "rev-vdW-DF2", "program": "VASP 6.6.1", "values": {"volume": 27.68, "a": 6.277, "b": 23.803, "c": 12.487, "β": 108.31}, "minus_measured": {"volume": 0.39, "a": 0.034, "b": 0.17, "c": 0.131, "β": 1.65}, "volume_above_measured_percent": 1.4}, {"method": "revPBE+D3", "program": "our DFT code", "values": {"volume": 26.13, "a": 6.183, "b": 23.27, "c": 12.105, "β": 106.25}, "minus_measured": {"volume": -1.16, "a": -0.06, "b": -0.363, "c": -0.251, "β": -0.41}, "volume_above_measured_percent": -4.3, "vCPU_hours": 7.1, "longest_run": "Our DFT code, revPBE+D3 relaxation (64 atoms, 24 k-points, 16 steps): 5.3 min on 16 vCPUs (AMD EPYC)"}, {"method": "rVV10", "program": "VASP 6.6.1", "values": {"volume": 28.87, "a": 6.34, "b": 24.167, "c": 12.817, "β": 109.78}, "minus_measured": {"volume": 1.58, "a": 0.097, "b": 0.534, "c": 0.461, "β": 3.12}, "volume_above_measured_percent": 5.8}, {"method": "vdW-DF-cx", "program": "VASP 6.6.1", "values": {"volume": 26.49, "a": 6.187, "b": 23.423, "c": 12.285, "β": 107.81}, "minus_measured": {"volume": -0.8, "a": -0.056, "b": -0.21, "c": -0.071, "β": 1.15}, "volume_above_measured_percent": -2.9}, {"method": "vdW-DF2", "program": "VASP 6.6.1", "values": {"volume": 33.33, "a": 6.608, "b": 25.507, "c": 13.523, "β": 110.65}, "minus_measured": {"volume": 6.04, "a": 0.365, "b": 1.874, "c": 1.167, "β": 3.99}, "volume_above_measured_percent": 22.1}, {"method": "vdW-DF3-opt2", "program": "VASP 6.6.1", "values": {"volume": 27.31, "a": 6.247, "b": 23.692, "c": 12.437, "β": 108.26}, "minus_measured": {"volume": 0.02, "a": 0.004, "b": 0.059, "c": 0.081, "β": 1.6}, "volume_above_measured_percent": 0.1}], "meta-GGAs": [{"method": "LAK", "program": "VASP 6.6.1", "caution": "Some of these results are doubtful; see the notes after them.", "values": {"volume": 32.15, "a": 6.559, "b": 25.094, "c": 13.244, "β": 109.28}, "minus_measured": {"volume": 4.86, "a": 0.316, "b": 1.461, "c": 0.888, "β": 2.62}, "volume_above_measured_percent": 17.8}, {"method": "MS2", "program": "VASP 6.6.1", "values": {"volume": 27.81, "a": 6.298, "b": 23.835, "c": 12.503, "β": 108.5}, "minus_measured": {"volume": 0.52, "a": 0.055, "b": 0.202, "c": 0.147, "β": 1.84}, "volume_above_measured_percent": 1.9}, {"method": "OFR2", "program": "VASP 6.6.1", "values": {"volume": 27.04, "a": 6.234, "b": 23.624, "c": 12.401, "β": 108.62}, "minus_measured": {"volume": -0.25, "a": -0.009, "b": -0.009, "c": 0.045, "β": 1.96}, "volume_above_measured_percent": -0.9}, {"method": "revTPSS", "program": "VASP 6.6.1", "values": {"volume": 27.22, "a": 6.309, "b": 23.47, "c": 12.192, "β": 105.19}, "minus_measured": {"volume": -0.07, "a": 0.066, "b": -0.163, "c": -0.164, "β": -1.47}, "volume_above_measured_percent": -0.2}, {"method": "r²SCAN", "program": "our DFT code", "values": {"volume": 29.04, "a": 6.363, "b": 24.209, "c": 12.725, "β": 108.54}, "minus_measured": {"volume": 1.75, "a": 0.12, "b": 0.576, "c": 0.369, "β": 1.88}, "volume_above_measured_percent": 6.4, "vCPU_hours": 6.7, "longest_run": "Our DFT code, r²SCAN single point with band energies (64 atoms, 8 k-points, bands at 34 k-points): 7.2 min on 16 vCPUs (Intel Xeon)"}, {"method": "r²SCAN", "program": "VASP 6.6.1", "values": {"volume": 29.04, "a": 6.365, "b": 24.218, "c": 12.733, "β": 108.78}, "minus_measured": {"volume": 1.75, "a": 0.122, "b": 0.585, "c": 0.377, "β": 2.12}, "volume_above_measured_percent": 6.4}, {"method": "r²SCAN+D3", "program": "our DFT code", "values": {"volume": 27.66, "a": 6.271, "b": 23.76, "c": 12.475, "β": 107.75}, "minus_measured": {"volume": 0.37, "a": 0.028, "b": 0.127, "c": 0.119, "β": 1.09}, "volume_above_measured_percent": 1.4, "vCPU_hours": 4.5, "longest_run": "Our DFT code, r²SCAN+D3 relaxation (64 atoms, 24 k-points, 7 steps): 3.6 min on 16 vCPUs (Intel Xeon)"}, {"method": "r²SCAN+D4", "program": "our DFT code", "values": {"volume": 28.47, "a": 6.343, "b": 23.992, "c": 12.508, "β": 106.84}, "minus_measured": {"volume": 1.18, "a": 0.1, "b": 0.359, "c": 0.152, "β": 0.18}, "volume_above_measured_percent": 4.3, "vCPU_hours": 5.7, "longest_run": "Our DFT code, r²SCAN+D4 single point (64 atoms, 8 k-points, spin-polarised): 4.0 min on 16 vCPUs (Intel Xeon)"}, {"method": "r²SCAN+rVV10", "program": "our DFT code", "values": {"volume": 27.45, "a": 6.258, "b": 23.682, "c": 12.416, "β": 107.32}, "minus_measured": {"volume": 0.16, "a": 0.015, "b": 0.049, "c": 0.06, "β": 0.66}, "volume_above_measured_percent": 0.6, "vCPU_hours": 6.8, "longest_run": "Our DFT code, r²SCAN+rVV10 relaxation (64 atoms, 24 k-points, 7 steps): 10 min on 16 vCPUs (Intel Xeon)"}, {"method": "r²SCAN-L", "program": "VASP 6.6.1", "values": {"volume": 29.38, "a": 6.405, "b": 24.266, "c": 12.725, "β": 108.1}, "minus_measured": {"volume": 2.09, "a": 0.162, "b": 0.633, "c": 0.369, "β": 1.44}, "volume_above_measured_percent": 7.6}, {"method": "SCAN", "program": "VASP 6.6.1", "values": {"volume": 28.47, "a": 6.325, "b": 24.101, "c": 12.633, "β": 108.91}, "minus_measured": {"volume": 1.18, "a": 0.082, "b": 0.468, "c": 0.277, "β": 2.25}, "volume_above_measured_percent": 4.3}], "hybrid functionals": [{"method": "B3LYP", "program": "our DFT code", "caution": "Some of these results are doubtful; see the notes after them.", "values": {"volume": 36.23}, "minus_measured": {"volume": 8.94}, "volume_above_measured_percent": 32.8, "vCPU_hours": 19, "longest_run": "Our DFT code, r²SCAN relaxation (64 atoms, 48 k-points, 17 steps): 9.3 min on 16 vCPUs (Intel Xeon)"}, {"method": "HSE06", "program": "our DFT code", "caution": "Some of these results are doubtful; see the notes after them.", "values": {"volume": 30.85}, "minus_measured": {"volume": 3.56}, "volume_above_measured_percent": 13.0, "vCPU_hours": 34, "longest_run": "Our DFT code, r²SCAN relaxation (64 atoms, 48 k-points, 15 steps): 25 min on 16 vCPUs (Intel Xeon)"}, {"method": "HSE06+D3", "program": "our DFT code", "values": {"volume": 25.9, "a": 6.155, "b": 23.229, "c": 12.19, "β": 107.98}, "minus_measured": {"volume": -1.39, "a": -0.088, "b": -0.404, "c": -0.166, "β": 1.32}, "volume_above_measured_percent": -5.1, "vCPU_hours": 25, "longest_run": "Our DFT code, r²SCAN+rVV10 relaxation (64 atoms, 48 k-points, 15 steps): 24 min on 16 vCPUs (Intel Xeon)"}, {"method": "HSEsol", "program": "our DFT code", "values": {"volume": 27.16, "a": 6.223, "b": 23.654, "c": 12.472, "β": 108.74}, "minus_measured": {"volume": -0.13, "a": -0.02, "b": 0.021, "c": 0.116, "β": 2.08}, "volume_above_measured_percent": -0.5, "vCPU_hours": 222, "longest_run": "Our DFT code, HSEsol relaxation (64 atoms, 2 k-points, 20 steps): 4.7 h on 32 vCPUs (Intel Xeon)"}, {"method": "PBE0", "program": "our DFT code", "caution": "Some of these results are doubtful; see the notes after them.", "values": {"volume": 30.69}, "minus_measured": {"volume": 3.4}, "volume_above_measured_percent": 12.5, "vCPU_hours": 34, "longest_run": "Our DFT code, PBE0 relaxation (64 atoms, 2 k-points, 15 steps): 15 min on 32 vCPUs (Intel Xeon)"}, {"method": "r²SCAN0", "program": "our DFT code", "values": {"volume": 29.18, "a": 6.383, "b": 24.319, "c": 12.668, "β": 108.29}, "minus_measured": {"volume": 1.89, "a": 0.14, "b": 0.686, "c": 0.312, "β": 1.63}, "volume_above_measured_percent": 6.9, "vCPU_hours": 24, "longest_run": "Our DFT code, r²SCAN0 single point with band energies (64 atoms, 6 k-points, bands at 3 k-points): 14 min on 32 vCPUs (Intel Xeon)"}, {"method": "r²SCANh", "program": "our DFT code", "values": {"volume": 29.1, "a": 6.373, "b": 24.263, "c": 12.695, "β": 108.41}, "minus_measured": {"volume": 1.81, "a": 0.13, "b": 0.63, "c": 0.339, "β": 1.75}, "volume_above_measured_percent": 6.7, "vCPU_hours": 28, "longest_run": "Our DFT code, r²SCANh relaxation (64 atoms, 2 k-points, 17 steps): 22 min on 32 vCPUs (Intel Xeon)"}]}, "without_a_value": [{"methods": ["HSE06 in VASP"], "why": "It gave no result. The cell is over our size limit for HSE06 in VASP, which counts its volume, electrons and k-points."}, {"methods": ["r²SCAN in ABINIT"], "why": "It gave no result. The electrons did not reach self-consistency."}], "notes_on_the_results": {"notes_on_several_methods": [{"methods": ["BLYP", "revPBE", "RPBE", "BEEF-vdW", "LAK", "B3LYP", "HSE06", "PBE0"], "note": "Its relaxation moved far from the starting structure, so its bonding may differ from the real crystal's."}]}}